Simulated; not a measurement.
{"formula": "CuFeS2", "space_group": "I-42d", "property": "magnetic order and moments", "units": {"spin moment of Fe": "μB"}, "notes": ["A real order can be non-collinear, or repeat over a longer distance than any of the few arrangements that are calculated.", "An ordered moment that is measured by neutrons includes the orbital part, and in an antiferromagnet is lowered by zero-point fluctuations of the spins, while a calculated one is the spin within a sphere.", "An atom's calculated moment is the spin within a sphere whose radius is about 0.4 of its shortest bond. That isn't what is measured: in an ionic crystal it leaves out part of the ion's spin, a tenth in one test. So no difference from a measured moment is worked out.", "A calculated order is given here only by its sort, so an antiferromagnetic one may have another pattern than the measured one.", "The measured volume is a single paper's, mostly at room temperature, and other papers' can differ from it by 1 or 2%.", "A ground state's spin moment of Fe is of the spin within an atomic sphere.", "The starting structure is a measured one from the Crystallography Open Database, with 8 atoms in the primitive cell.", "The ground states with a U are in PBE+U (U = 3.5 eV on Fe).", "Each ground state has the lowest of a few collinear magnetic orders, which needn't be the real crystal's.", "A method without structure_from relaxed the crystal itself. Its time sums all of its runs on this crystal, with any search of magnetic orders. A method with structure_from starts from that ground state, whose runs its time leaves out, and so does one with relaxed_again_from, which then relaxes the crystal by its own method. Runs on elements and free atoms, which many crystals share, are mostly left out too. Machines differ, so like runs' times can differ severalfold. K-points are counted before symmetry."], "notes_on_several_methods": [{"methods": ["LDA", "AM05", "BLYP", "PBE", "PBEsol", "revPBE", "RPBE", "optB86b-vdW", "optB88-vdW", "PBE+D3", "rev-vdW-DF2", "revPBE+D3", "rVV10", "vdW-DF-cx", "vdW-DF2", "vdW-DF3-opt2"], "note": "The ground state's runs didn't search the filling of the open d or f shell, so a state of lower energy, perhaps with a gap, may have been missed."}], "caution": "Some of these results are doubtful; see the notes after them.", "measured": [{"quantity": "magnetic order of Fe", "value": "antiferromagnetic", "conditions": "of the Fe moments, collinear", "source": "quoted by Brekke et al., arXiv:2208.08242, 2022"}, {"quantity": "ordered moment of Fe", "value": 3.57, "conditions": "at 4.2 K, by neutron diffraction, on a powdered natural specimen", "source": "Knight et al., The Canadian Mineralogist, 2011"}], "calculated": {"the local density approximation": [{"method": "LDA", "program": "our DFT code", "values": {"magnetic order of Fe": "antiferromagnetic", "spin moment of Fe": 1.98}, "volume_above_measured_percent": -12.8, "vCPU_hours": 2.6, "longest_run": "Our DFT code, LDA relaxation (8 atoms, 288 k-points, spin-polarised, 6 steps): 5.9 min on 4 vCPUs (Intel Xeon)"}], "GGAs": [{"method": "AM05", "program": "VASP 6.6.1", "values": {"magnetic order of Fe": "antiferromagnetic", "spin moment of Fe": 2.68}, "volume_above_measured_percent": -6.8}, {"method": "BLYP", "program": "our DFT code", "values": {"magnetic order of Fe": "antiferromagnetic", "spin moment of Fe": 3.03}, "volume_above_measured_percent": 5.0, "vCPU_hours": 6.1, "longest_run": "Our DFT code, BLYP relaxation (16 atoms, 120 k-points, spin-polarised, 6 steps): 7.2 min on 16 vCPUs (Intel Xeon)"}, {"method": "PBE", "program": "VASP 6.6.1", "qualified_as": {"magnetic order of Fe": "undecided"}, "values": {"magnetic order of Fe": "antiferromagnetic", "spin moment of Fe": 2.95}, "volume_above_measured_percent": -1.3}, {"method": "PBE", "program": "our DFT code", "values": {"magnetic order of Fe": "antiferromagnetic", "spin moment of Fe": 2.94}, "volume_above_measured_percent": -1.5, "vCPU_hours": 1.7, "longest_run": "Our DFT code, PBE relaxation (8 atoms, 245 k-points, spin-polarised, 11 steps): 1.7 min on 4 vCPUs (AMD EPYC)"}, {"method": "PBEsol", "program": "our DFT code", "values": {"magnetic order of Fe": "antiferromagnetic", "spin moment of Fe": 2.66}, "volume_above_measured_percent": -7.5, "vCPU_hours": 4.2, "longest_run": "Our DFT code, PBEsol relaxation (8 atoms, 245 k-points, spin-polarised, 10 steps): 5.0 min on 4 vCPUs (Intel Xeon)"}, {"method": "PBEsol", "program": "VASP 6.6.1", "values": {"magnetic order of Fe": "antiferromagnetic", "spin moment of Fe": 2.67}, "volume_above_measured_percent": -7.2}, {"method": "revPBE", "program": "our DFT code", "values": {"magnetic order of Fe": "antiferromagnetic", "spin moment of Fe": 3.06}, "volume_above_measured_percent": 1.7, "vCPU_hours": 1.6, "longest_run": "Our DFT code, revPBE relaxation (16 atoms, 128 k-points, spin-polarised, 6 steps): 96 s on 16 vCPUs (AMD EPYC)"}, {"method": "RPBE", "program": "our DFT code", "values": {"magnetic order of Fe": "antiferromagnetic", "spin moment of Fe": 3.1}, "volume_above_measured_percent": 3.0, "vCPU_hours": 1.5, "longest_run": "Our DFT code, RPBE relaxation (8 atoms, 245 k-points, spin-polarised, 9 steps): 85 s on 4 vCPUs (AMD EPYC)"}], "GGAs with dispersion forces": [{"method": "BEEF-vdW", "program": "VASP 6.6.1", "values": {"magnetic order of Fe": "antiferromagnetic", "spin moment of Fe": 3.13}, "volume_above_measured_percent": 1.9}, {"method": "optB86b-vdW", "program": "VASP 6.6.1", "values": {"magnetic order of Fe": "antiferromagnetic", "spin moment of Fe": 2.87}, "volume_above_measured_percent": -3.6}, {"method": "optB88-vdW", "program": "VASP 6.6.1", "values": {"magnetic order of Fe": "antiferromagnetic", "spin moment of Fe": 2.91}, "volume_above_measured_percent": -1.5}, {"method": "PBE+D3", "program": "our DFT code", "caution": "Some of these results are doubtful; see the notes after them.", "values": {"magnetic order of Fe": "antiferromagnetic", "spin moment of Fe": 2.79}, "volume_above_measured_percent": -6.0, "vCPU_hours": 3.7, "longest_run": "Our DFT code, PBE+D3 single point with band energies (8 atoms, 800 k-points, bands at 756 k-points, spin-polarised): 2.4 min on 16 vCPUs (Intel Xeon)"}, {"method": "rev-vdW-DF2", "program": "VASP 6.6.1", "values": {"magnetic order of Fe": "antiferromagnetic", "spin moment of Fe": 2.85}, "volume_above_measured_percent": -3.4}, {"method": "revPBE+D3", "program": "our DFT code", "caution": "Some of these results are doubtful; see the notes after them.", "values": {"magnetic order of Fe": "antiferromagnetic", "spin moment of Fe": 2.78}, "volume_above_measured_percent": -7.6, "vCPU_hours": 4.4, "longest_run": "Our DFT code, revPBE+D3 single point (16 atoms, 128 k-points, spin-polarised, light settings): 3.3 min on 16 vCPUs (Intel Xeon)"}, {"method": "rVV10", "program": "VASP 6.6.1", "values": {"magnetic order of Fe": "antiferromagnetic", "spin moment of Fe": 2.89}, "volume_above_measured_percent": -0.1}, {"method": "vdW-DF-cx", "program": "VASP 6.6.1", "values": {"magnetic order of Fe": "antiferromagnetic", "spin moment of Fe": 2.81}, "volume_above_measured_percent": -5.3}, {"method": "vdW-DF2", "program": "VASP 6.6.1", "qualified_as": {"magnetic order of Fe": "undecided"}, "values": {"magnetic order of Fe": "antiferromagnetic", "spin moment of Fe": 3.06}, "volume_above_measured_percent": 7.9}, {"method": "vdW-DF3-opt2", "program": "VASP 6.6.1", "values": {"magnetic order of Fe": "antiferromagnetic", "spin moment of Fe": 2.81}, "volume_above_measured_percent": -4.0}], "meta-GGAs": [{"method": "LAK", "program": "VASP 6.6.1", "values": {"magnetic order of Fe": "antiferromagnetic", "spin moment of Fe": 3.58}, "volume_above_measured_percent": 5.2}, {"method": "MS2", "program": "VASP 6.6.1", "values": {"magnetic order of Fe": "antiferromagnetic", "spin moment of Fe": 3.29}, "volume_above_measured_percent": -1.6}, {"method": "OFR2", "program": "VASP 6.6.1", "values": {"magnetic order of Fe": "antiferromagnetic", "spin moment of Fe": 3.04}, "volume_above_measured_percent": -4.5}, {"method": "revTPSS", "program": "VASP 6.6.1", "values": {"magnetic order of Fe": "antiferromagnetic", "spin moment of Fe": 3.07}, "volume_above_measured_percent": -3.0}, {"method": "r²SCAN", "program": "our DFT code", "values": {"magnetic order of Fe": "antiferromagnetic", "spin moment of Fe": 3.36}, "volume_above_measured_percent": -1.2, "vCPU_hours": 2.7, "longest_run": "Our DFT code, r²SCAN relaxation (16 atoms, 60 k-points, spin-polarised, 6 steps): 1.8 min on 16 vCPUs (AMD EPYC)"}, {"method": "r²SCAN", "program": "VASP 6.6.1", "values": {"magnetic order of Fe": "antiferromagnetic", "spin moment of Fe": 3.37}, "volume_above_measured_percent": -1.3}, {"method": "r²SCAN", "program": "ABINIT 10.8.3", "values": {"magnetic order of Fe": "antiferromagnetic", "spin moment of Fe": 3.37}, "volume_above_measured_percent": -1.0}, {"method": "r²SCAN+D3", "program": "our DFT code", "caution": "Some of these results are doubtful; see the notes after them.", "values": {"magnetic order of Fe": "antiferromagnetic", "spin moment of Fe": 3.33}, "volume_above_measured_percent": -3.0, "vCPU_hours": 2.1, "longest_run": "Our DFT code, r²SCAN+D3 relaxation (8 atoms, 147 k-points, spin-polarised, 5 steps): 85 s on 16 vCPUs (Intel Xeon)"}, {"method": "r²SCAN+D4", "program": "our DFT code", "values": {"magnetic order of Fe": "antiferromagnetic", "spin moment of Fe": 3.34}, "volume_above_measured_percent": -2.5, "vCPU_hours": 2.0, "longest_run": "Our DFT code, r²SCAN+D4 relaxation (16 atoms, 60 k-points, spin-polarised, 6 steps): 93 s on 16 vCPUs (Intel Xeon)"}, {"method": "r²SCAN+rVV10", "program": "our DFT code", "values": {"magnetic order of Fe": "antiferromagnetic", "spin moment of Fe": 3.34}, "volume_above_measured_percent": -2.5, "vCPU_hours": 3.1, "longest_run": "Our DFT code, r²SCAN+rVV10 relaxation (8 atoms, 128 k-points, spin-polarised, 9 steps): 2.1 min on 16 vCPUs (Intel Xeon)"}], "functionals with a Hubbard U": [{"method": "PBE+U", "program": "our DFT code", "values": {"magnetic order of Fe": "ferrimagnetic", "spin moment of Fe": 3.26}, "volume_above_measured_percent": 4.9, "vCPU_hours": 5.3, "longest_run": "Our DFT code, PBE+U single point (32 atoms, 108 k-points, spin-polarised, light settings): 8.8 min on 16 vCPUs (Intel Xeon)"}], "hybrid functionals": [{"method": "B3LYP", "program": "our DFT code", "qualified_as": {"magnetic order of Fe": "its energy against the other sort of order wasn't established"}, "values": {"magnetic order of Fe": "antiferromagnetic", "spin moment of Fe": 3.61}, "volume_above_measured_percent": 6.5, "vCPU_hours": 8.8, "longest_run": "Our DFT code, B3LYP relaxation (8 atoms, 75 k-points, spin-polarised, 5 steps): 9.1 min on 16 vCPUs (Intel Xeon)"}, {"method": "HSE06", "program": "our DFT code", "qualified_as": {"magnetic order of Fe": "its energy against the other sort of order wasn't established"}, "values": {"magnetic order of Fe": "antiferromagnetic", "spin moment of Fe": 3.7}, "volume_above_measured_percent": 2.4, "vCPU_hours": 8.8, "longest_run": "Our DFT code, HSE06 relaxation (8 atoms, 75 k-points, spin-polarised, 5 steps): 5.2 min on 16 vCPUs (Intel Xeon)"}, {"method": "HSE06+D3", "program": "our DFT code", "qualified_as": {"magnetic order of Fe": "its energy against the other sort of order wasn't established"}, "caution": "Some of these results are doubtful; see the notes after them.", "values": {"magnetic order of Fe": "antiferromagnetic", "spin moment of Fe": 3.64}, "volume_above_measured_percent": -2.2, "vCPU_hours": 8.0, "longest_run": "Our DFT code, HSE06+D3 relaxation (8 atoms, 75 k-points, spin-polarised, 4 steps): 6.1 min on 16 vCPUs (Intel Xeon)"}, {"method": "HSEsol", "program": "our DFT code", "qualified_as": {"magnetic order of Fe": "its energy against the other sort of order wasn't established"}, "values": {"magnetic order of Fe": "antiferromagnetic", "spin moment of Fe": 3.63}, "volume_above_measured_percent": -1.5, "vCPU_hours": 8.5, "longest_run": "Our DFT code, HSEsol relaxation (8 atoms, 75 k-points, spin-polarised, 4 steps): 5.5 min on 16 vCPUs (AMD EPYC)"}, {"method": "PBE0", "program": "our DFT code", "values": {"magnetic order of Fe": "antiferromagnetic", "spin moment of Fe": 3.7}, "volume_above_measured_percent": 2.2, "vCPU_hours": 13, "longest_run": "Our DFT code, PBE0 single point (8 atoms, 75 k-points, spin-polarised): 14 min on 16 vCPUs (Intel Xeon)"}, {"method": "r²SCAN0", "program": "our DFT code", "values": {"magnetic order of Fe": "antiferromagnetic", "spin moment of Fe": 3.82}, "volume_above_measured_percent": 2.0, "vCPU_hours": 14, "longest_run": "Our DFT code, r²SCAN0 relaxation (8 atoms, 75 k-points, spin-polarised, 5 steps): 17 min on 16 vCPUs (Intel Xeon)"}, {"method": "r²SCANh", "program": "our DFT code", "qualified_as": {"magnetic order of Fe": "its energy against the other sort of order wasn't established"}, "values": {"magnetic order of Fe": "antiferromagnetic", "spin moment of Fe": 3.59}, "volume_above_measured_percent": 0.1, "vCPU_hours": 8.6, "longest_run": "Our DFT code, r²SCANh relaxation (8 atoms, 75 k-points, spin-polarised, 4 steps): 5.4 min on 16 vCPUs (AMD EPYC)"}]}, "without_a_value": [{"methods": ["SCAN in VASP"], "why": "Our set-up doesn't run it."}, {"methods": ["r²SCAN-L in VASP"], "why": "It gave no result. The electrons settled in another state when the bands were calculated."}, {"methods": ["linear response for U and V", "linear response for U and V in r²SCAN"], "why": "It gave no result. The linear response did not settle on one U and V."}], "notes_on_the_results": {"notes": ["A ground state's magnetic order of Fe is among collinear orders.", "A hybrid's magnetic order of Fe is among a few collinear orders from r²SCAN's search."], "notes_on_several_methods": [{"methods": ["PBE+D3", "revPBE+D3", "r²SCAN+D3", "HSE06+D3"], "note": "D3's coefficients change steeply with this crystal's size, which may have given it a false cell, energy, modulus or magnetic order."}]}}